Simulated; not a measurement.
{"formula": "Yb", "space_group": "Fm-3m", "property": "stiffness", "units": {"isotropic shear modulus": "GPa", "isotropic Young's modulus": "GPa"}, "notes": ["Crystals usually soften as they warm, so a modulus that is measured at room temperature tends to lie below the true one at 0 K.", "The starting structure is a measured one from the Crystallography Open Database, with 1 atom in the primitive cell.", "A method without structure_from relaxed the crystal itself. Its time sums all of its runs on this crystal, with any search of magnetic orders. A method with structure_from starts from that ground state, whose runs its time leaves out, and so does one with relaxed_again_from, which then relaxes the crystal by its own method. Runs on elements and free atoms, which many crystals share, are mostly left out too. Machines differ, so like runs' times can differ severalfold. K-points are counted before symmetry."], "caution": "Some of these results are doubtful; see the notes after them.", "measured": [{"quantity": "isotropic shear modulus", "value": 9.9, "source": "quoted by Wikipedia"}, {"quantity": "isotropic Young's modulus", "value": 23.9, "source": "quoted by Wikipedia"}, {"quantity": "isotropic Poisson's ratio", "value": 0.207, "source": "quoted by Wikipedia"}], "calculated": {"hybrid functionals": [{"method": "HSE06", "program": "dft", "structure_from": "HSE06", "calculation": "small strains in HSE06", "notes": ["The DFT code strained the relaxed crystal in HSE06. Its stresses are corrected for a coarse k-mesh by runs of r²SCAN."], "values": {"isotropic shear modulus": 6.46, "isotropic Young's modulus": 16.5, "isotropic Poisson's ratio": 0.279}, "minus_measured": {"isotropic shear modulus": -3.44, "isotropic Young's modulus": -7.4, "isotropic Poisson's ratio": 0.072}, "vCPU_hours": 0.9, "longest_run": "HSE06 single point for the elastic constants (1 atom, 11×11×11 k-mesh): 59 s on 16 vCPUs (Intel Xeon)", "notes_on_the_results": {"notes": ["With 1,331 k-points on the coarse mesh in place of 1,024, the bulk and shear moduli are 12.4 and 7.4 GPa, and single strains' stiffnesses move by up to 19%."]}}, {"method": "HSE06+D3", "program": "dft", "structure_from": "HSE06+D3", "calculation": "small strains in HSE06", "notes": ["The DFT code strained the relaxed crystal in HSE06+D3. Its stresses are corrected for a coarse k-mesh by runs of r²SCAN+rVV10."], "values": {"isotropic shear modulus": 13.1, "isotropic Young's modulus": 31.0, "isotropic Poisson's ratio": 0.187}, "minus_measured": {"isotropic shear modulus": 3.2, "isotropic Young's modulus": 7.1, "isotropic Poisson's ratio": -0.02}, "vCPU_hours": 1.7, "longest_run": "HSE06+D3 single point for the elastic constants (1 atom, 2,000 k-points): 2.2 min on 16 vCPUs (Intel Xeon)", "notes_on_the_results": {"notes": ["With 2,000 k-points on the coarse mesh in place of 1,331, the bulk and shear moduli are 16.6 and 12.7 GPa, and single strains' stiffnesses move by up to 4%."]}}, {"method": "HSEsol", "program": "dft", "structure_from": "HSEsol", "calculation": "small strains in a hybrid", "notes": ["The DFT code strained the relaxed crystal in HSEsol. Its stresses are corrected for a coarse k-mesh by runs of r²SCAN."], "values": {"isotropic shear modulus": 10.1, "isotropic Young's modulus": 24.3, "isotropic Poisson's ratio": 0.21}, "minus_measured": {"isotropic shear modulus": 0.2, "isotropic Young's modulus": 0.4, "isotropic Poisson's ratio": 0.003}, "vCPU_hours": 1.1, "longest_run": "HSEsol single point for the elastic constants (1 atom, 11×11×11 k-mesh): 86 s on 16 vCPUs (AMD EPYC)", "notes_on_the_results": {"notes": ["With 1,331 k-points on the coarse mesh in place of 1,000, the bulk and shear moduli are 13.9 and 10.4 GPa, and single strains' stiffnesses move by up to 8%."]}}, {"method": "r²SCANh", "program": "dft", "structure_from": "r²SCANh", "calculation": "small strains in a hybrid", "notes": ["The DFT code strained the relaxed crystal in r²SCANh. Its stresses are corrected for a coarse k-mesh by runs of r²SCAN.", "With unscreened exchange a metal's shear constants may be further off."], "values": {"isotropic shear modulus": 11.8, "isotropic Young's modulus": 29.0, "isotropic Poisson's ratio": 0.226}, "minus_measured": {"isotropic shear modulus": 1.9, "isotropic Young's modulus": 5.1, "isotropic Poisson's ratio": 0.019}, "vCPU_hours": 1.6, "longest_run": "r²SCANh single point for the elastic constants (1 atom, 2,000 k-points): 90 s on 16 vCPUs (AMD EPYC)", "notes_on_the_results": {"notes": ["With 2,000 k-points on the coarse mesh in place of 1,331, the bulk and shear moduli are 17.7 and 11.8 GPa, and single strains' stiffnesses move by up to 1%."]}}]}, "without_a_value": [{"methods": ["small strains in a hybrid, on PBE0"], "why": "It ran, and gave no value of this that we count. Its report says: There are no reliable elastic constants in PBE0. The stiffness against some strain depends too strongly on the k-mesh."}, {"methods": ["small strains in a hybrid, on B3LYP"], "why": "It ran, and gave no value of this that we count. Its report says: There are no reliable elastic constants in B3LYP. The stiffness against some strain depends too strongly on the k-mesh."}, {"methods": ["small strains in a hybrid, on r²SCAN0"], "why": "It ran, and gave no value of this that we count. Its report says: There are no reliable elastic constants in r²SCAN0. The stiffness against some strain depends too strongly on the k-mesh."}], "notes_on_the_results": {"notes_on_several_methods": [{"methods": "all", "note": "r²SCAN has next to no gap there, so that correction is rough."}]}}